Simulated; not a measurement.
{"formula": "LiNbO3", "space_group": "R3c", "property": "cell", "units": {"volume": "Å³ per atom", "a": "Å", "c": "Å"}, "notes": ["The measured volume is a single paper's, mostly at room temperature, and other papers' can differ from it by 1 or 2%.", "A calculated cell leaves out zero-point and thermal expansion, unless its method names them.", "The starting structure is a measured one from the Crystallography Open Database, with 10 atoms in the primitive cell.", "A method without structure_from relaxed the crystal itself. Its time sums all of its runs on this crystal, with any search of magnetic orders. A method with structure_from starts from that ground state, whose runs its time leaves out, and so does one with relaxed_again_from, which then relaxes the crystal by its own method. Runs on elements and free atoms, which many crystals share, are mostly left out too. Machines differ, so like runs' times can differ severalfold. K-points are counted before symmetry."], "measured": [{"quantity": "volume", "value": 10.62, "conditions": "at 300 K", "source": "Boysen and Altorfer, Acta Crystallographica B, 1994; COD 2101175"}, {"quantity": "a", "value": 5.151, "conditions": "at 300 K", "source": "Boysen and Altorfer, Acta Crystallographica B, 1994; COD 2101175"}, {"quantity": "c", "value": 13.865, "conditions": "at 300 K", "source": "Boysen and Altorfer, Acta Crystallographica B, 1994; COD 2101175"}], "calculated": {"the local density approximation": [{"method": "LDA", "program": "our DFT code", "values": {"volume": 10.15, "a": 5.067, "c": 13.688}, "minus_measured": {"volume": -0.47, "a": -0.084, "c": -0.177}, "volume_above_measured_percent": -4.5, "vCPU_hours": 0.057, "longest_run": "Our DFT code, LDA relaxation (10 atoms, 108 k-points, 9 steps): 29 s on 4 vCPUs (Intel Xeon)"}], "GGAs": [{"method": "AM05", "program": "VASP 6.6.1", "values": {"volume": 10.63, "a": 5.152, "c": 13.869}, "minus_measured": {"volume": 0.01, "a": 0.001, "c": 0.004}, "volume_above_measured_percent": 0.1}, {"method": "BLYP", "program": "our DFT code", "values": {"volume": 11.2, "a": 5.234, "c": 14.166}, "minus_measured": {"volume": 0.58, "a": 0.083, "c": 0.301}, "volume_above_measured_percent": 5.5, "vCPU_hours": 0.052, "longest_run": "Our DFT code, BLYP relaxation (10 atoms, 108 k-points, 12 steps): 25 s on 4 vCPUs (AMD EPYC)"}, {"method": "PBE", "program": "our DFT code", "values": {"volume": 10.9, "a": 5.19, "c": 14.015}, "minus_measured": {"volume": 0.28, "a": 0.039, "c": 0.15}, "volume_above_measured_percent": 2.6, "vCPU_hours": 0.042, "longest_run": "Our DFT code, PBE relaxation (10 atoms, 108 k-points, 7 steps): 24 s on 4 vCPUs (Intel Xeon)"}, {"method": "PBEsol", "program": "our DFT code", "values": {"volume": 10.52, "a": 5.134, "c": 13.825}, "minus_measured": {"volume": -0.1, "a": -0.017, "c": -0.04}, "volume_above_measured_percent": -0.9, "vCPU_hours": 0.042, "longest_run": "Our DFT code, PBEsol relaxation (10 atoms, 108 k-points, 7 steps): 24 s on 4 vCPUs (Intel Xeon)"}, {"method": "revPBE", "program": "our DFT code", "values": {"volume": 11.21, "a": 5.241, "c": 14.139}, "minus_measured": {"volume": 0.59, "a": 0.09, "c": 0.274}, "volume_above_measured_percent": 5.6, "vCPU_hours": 0.041, "longest_run": "Our DFT code, revPBE relaxation (10 atoms, 108 k-points, 8 steps): 14 s on 4 vCPUs (AMD EPYC)"}, {"method": "RPBE", "program": "our DFT code", "values": {"volume": 11.3, "a": 5.252, "c": 14.186}, "minus_measured": {"volume": 0.68, "a": 0.101, "c": 0.321}, "volume_above_measured_percent": 6.4, "vCPU_hours": 0.074, "longest_run": "Our DFT code, RPBE relaxation (10 atoms, 108 k-points, 10 steps): 35 s on 4 vCPUs (Intel Xeon)"}], "GGAs with dispersion forces": [{"method": "BEEF-vdW", "program": "VASP 6.6.1", "values": {"volume": 10.95, "a": 5.188, "c": 14.1}, "minus_measured": {"volume": 0.33, "a": 0.037, "c": 0.235}, "volume_above_measured_percent": 3.2}, {"method": "optB86b-vdW", "program": "VASP 6.6.1", "values": {"volume": 10.62, "a": 5.146, "c": 13.9}, "minus_measured": {"volume": 0.0, "a": -0.005, "c": 0.035}, "volume_above_measured_percent": 0.0}, {"method": "optB88-vdW", "program": "VASP 6.6.1", "values": {"volume": 10.7, "a": 5.157, "c": 13.938}, "minus_measured": {"volume": 0.08, "a": 0.006, "c": 0.073}, "volume_above_measured_percent": 0.7}, {"method": "PBE+D3", "program": "our DFT code", "values": {"volume": 10.55, "a": 5.13, "c": 13.89}, "minus_measured": {"volume": -0.07, "a": -0.021, "c": 0.025}, "volume_above_measured_percent": -0.6, "vCPU_hours": 0.054, "longest_run": "Our DFT code, PBE+D3 relaxation (10 atoms, 108 k-points, 7 steps): 25 s on 4 vCPUs (Intel Xeon)"}, {"method": "rev-vdW-DF2", "program": "VASP 6.6.1", "values": {"volume": 10.65, "a": 5.149, "c": 13.912}, "minus_measured": {"volume": 0.03, "a": -0.002, "c": 0.047}, "volume_above_measured_percent": 0.3}, {"method": "revPBE+D3", "program": "our DFT code", "values": {"volume": 10.5, "a": 5.121, "c": 13.872}, "minus_measured": {"volume": -0.12, "a": -0.03, "c": 0.007}, "volume_above_measured_percent": -1.1, "vCPU_hours": 0.036, "longest_run": "Our DFT code, revPBE+D3 relaxation (10 atoms, 108 k-points, 5 steps): 8 s on 4 vCPUs (AMD EPYC)"}, {"method": "rVV10", "program": "VASP 6.6.1", "values": {"volume": 10.87, "a": 5.184, "c": 14.017}, "minus_measured": {"volume": 0.25, "a": 0.033, "c": 0.152}, "volume_above_measured_percent": 2.4}, {"method": "vdW-DF-cx", "program": "VASP 6.6.1", "values": {"volume": 10.6, "a": 5.147, "c": 13.856}, "minus_measured": {"volume": -0.02, "a": -0.004, "c": -0.009}, "volume_above_measured_percent": -0.2}, {"method": "vdW-DF2", "program": "VASP 6.6.1", "values": {"volume": 11.25, "a": 5.236, "c": 14.222}, "minus_measured": {"volume": 0.63, "a": 0.085, "c": 0.357}, "volume_above_measured_percent": 6.0}, {"method": "vdW-DF3-opt2", "program": "VASP 6.6.1", "values": {"volume": 10.59, "a": 5.139, "c": 13.888}, "minus_measured": {"volume": -0.03, "a": -0.012, "c": 0.023}, "volume_above_measured_percent": -0.3}], "meta-GGAs": [{"method": "LAK", "program": "VASP 6.6.1", "values": {"volume": 10.82, "a": 5.163, "c": 14.066}, "minus_measured": {"volume": 0.2, "a": 0.012, "c": 0.201}, "volume_above_measured_percent": 1.9}, {"method": "MS2", "program": "VASP 6.6.1", "values": {"volume": 10.52, "a": 5.127, "c": 13.863}, "minus_measured": {"volume": -0.1, "a": -0.024, "c": -0.002}, "volume_above_measured_percent": -0.9}, {"method": "r²SCAN", "program": "our DFT code", "values": {"volume": 10.58, "a": 5.138, "c": 13.885}, "minus_measured": {"volume": -0.04, "a": -0.013, "c": 0.02}, "volume_above_measured_percent": -0.4, "vCPU_hours": 0.042, "longest_run": "Our DFT code, r²SCAN relaxation (10 atoms, 108 k-points, 8 steps): 14 s on 4 vCPUs (AMD EPYC)"}, {"method": "r²SCAN", "program": "VASP 6.6.1", "values": {"volume": 10.58, "a": 5.136, "c": 13.885}, "minus_measured": {"volume": -0.04, "a": -0.015, "c": 0.02}, "volume_above_measured_percent": -0.4}, {"method": "r²SCAN+D3", "program": "our DFT code", "values": {"volume": 10.43, "a": 5.111, "c": 13.831}, "minus_measured": {"volume": -0.19, "a": -0.04, "c": -0.034}, "volume_above_measured_percent": -1.8, "vCPU_hours": 0.067, "longest_run": "Our DFT code, r²SCAN+D3 relaxation (10 atoms, 108 k-points, 7 steps): 18 s on 4 vCPUs (AMD EPYC)"}, {"method": "r²SCAN+D4", "program": "our DFT code", "values": {"volume": 10.49, "a": 5.121, "c": 13.851}, "minus_measured": {"volume": -0.13, "a": -0.03, "c": -0.014}, "volume_above_measured_percent": -1.3, "vCPU_hours": 0.063, "longest_run": "Our DFT code, r²SCAN+D4 relaxation (10 atoms, 108 k-points, 6 steps): 17 s on 4 vCPUs (AMD EPYC)"}, {"method": "r²SCAN+rVV10", "program": "our DFT code", "values": {"volume": 10.46, "a": 5.116, "c": 13.84}, "minus_measured": {"volume": -0.16, "a": -0.035, "c": -0.025}, "volume_above_measured_percent": -1.5, "vCPU_hours": 0.11, "longest_run": "Our DFT code, r²SCAN+rVV10 relaxation (10 atoms, 108 k-points, 6 steps): 50 s on 4 vCPUs (Intel Xeon)"}, {"method": "SCAN", "program": "VASP 6.6.1", "values": {"volume": 10.52, "a": 5.126, "c": 13.871}, "minus_measured": {"volume": -0.1, "a": -0.025, "c": 0.006}, "volume_above_measured_percent": -0.9}], "hybrid functionals": [{"method": "B3LYP", "program": "our DFT code", "values": {"volume": 10.81, "a": 5.173, "c": 13.986}, "minus_measured": {"volume": 0.19, "a": 0.022, "c": 0.121}, "volume_above_measured_percent": 1.7, "vCPU_hours": 0.26, "longest_run": "Our DFT code, B3LYP relaxation (10 atoms, 3×3×3 k-mesh, 7 steps): 30 s on 16 vCPUs (AMD EPYC)"}, {"method": "HSE06", "program": "our DFT code", "values": {"volume": 10.53, "a": 5.133, "c": 13.843}, "minus_measured": {"volume": -0.09, "a": -0.018, "c": -0.022}, "volume_above_measured_percent": -0.9, "vCPU_hours": 0.22, "longest_run": "Our DFT code, HSE06 relaxation (10 atoms, 3×3×3 k-mesh, 6 steps): 22 s on 16 vCPUs (AMD EPYC)"}, {"method": "HSE06+D3", "program": "our DFT code", "values": {"volume": 10.16, "a": 5.066, "c": 13.716}, "minus_measured": {"volume": -0.46, "a": -0.085, "c": -0.149}, "volume_above_measured_percent": -4.3, "vCPU_hours": 0.33, "longest_run": "Our DFT code, r²SCAN+rVV10 relaxation (10 atoms, 108 k-points, 6 steps): 50 s on 4 vCPUs (Intel Xeon)"}, {"method": "HSEsol", "program": "our DFT code", "values": {"volume": 10.28, "a": 5.095, "c": 13.721}, "minus_measured": {"volume": -0.34, "a": -0.056, "c": -0.144}, "volume_above_measured_percent": -3.2, "vCPU_hours": 0.25, "longest_run": "Our DFT code, HSEsol relaxation (10 atoms, 3×3×3 k-mesh, 7 steps): 28 s on 16 vCPUs (AMD EPYC)"}, {"method": "PBE0", "program": "our DFT code", "values": {"volume": 10.52, "a": 5.132, "c": 13.843}, "minus_measured": {"volume": -0.1, "a": -0.019, "c": -0.022}, "volume_above_measured_percent": -0.9, "vCPU_hours": 0.49, "longest_run": "Our DFT code, PBE0 relaxation (10 atoms, 3×3×3 k-mesh, 8 steps): 84 s on 16 vCPUs (Intel Xeon)"}, {"method": "r²SCAN0", "program": "our DFT code", "values": {"volume": 10.37, "a": 5.106, "c": 13.777}, "minus_measured": {"volume": -0.25, "a": -0.045, "c": -0.088}, "volume_above_measured_percent": -2.4, "vCPU_hours": 0.23, "longest_run": "Our DFT code, r²SCAN0 relaxation (10 atoms, 3×3×3 k-mesh, 4 steps): 19 s on 16 vCPUs (AMD EPYC)"}, {"method": "r²SCANh", "program": "our DFT code", "values": {"volume": 10.49, "a": 5.124, "c": 13.841}, "minus_measured": {"volume": -0.13, "a": -0.027, "c": -0.024}, "volume_above_measured_percent": -1.2, "vCPU_hours": 0.34, "longest_run": "Our DFT code, r²SCANh relaxation (10 atoms, 3×3×3 k-mesh, 3 steps): 48 s on 16 vCPUs (Intel Xeon)"}]}, "without_a_value": [{"methods": ["revTPSS in VASP"], "why": "Our set-up doesn't run it."}, {"methods": ["OFR2 in VASP"], "why": "Our set-up doesn't run it."}]}